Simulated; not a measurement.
{"formula": "Na3SbS4", "space_group": "P-42_1c", "property": "cell", "units": {"volume": "Å³ per atom", "a": "Å", "c": "Å"}, "notes": ["The measured volume is a single paper's, mostly at room temperature, and other papers' can differ from it by 1 or 2%.", "A calculated cell leaves out zero-point and thermal expansion, unless its method names them.", "The starting structure is a measured one from the Crystallography Open Database, with 16 atoms in the primitive cell.", "A method without structure_from relaxed the crystal itself. Its time sums all of its runs on this crystal, with any search of magnetic orders. A method with structure_from starts from that ground state, whose runs its time leaves out, and so does one with relaxed_again_from, which then relaxes the crystal by its own method. Runs on elements and free atoms, which many crystals share, are mostly left out too. Machines differ, so like runs' times can differ severalfold. K-points are counted before symmetry."], "measured": [{"quantity": "volume", "value": 23.39, "conditions": "at an unlisted temperature", "source": "Gamo et al., ACS Applied Energy Materials, 2021; COD 4518779"}, {"quantity": "a", "value": 7.165, "conditions": "at an unlisted temperature", "source": "Gamo et al., ACS Applied Energy Materials, 2021; COD 4518779"}, {"quantity": "c", "value": 7.29, "conditions": "at an unlisted temperature", "source": "Gamo et al., ACS Applied Energy Materials, 2021; COD 4518779"}], "calculated": {"the local density approximation": [{"method": "LDA", "program": "our DFT code", "values": {"volume": 21.35, "a": 6.95, "c": 7.073}, "minus_measured": {"volume": -2.04, "a": -0.215, "c": -0.217}, "volume_above_measured_percent": -8.7, "vCPU_hours": 0.069, "longest_run": "Our DFT code, LDA single point with band energies (16 atoms, 36 k-points, bands at 42 k-points): 20 s on 4 vCPUs (AMD EPYC)"}], "GGAs": [{"method": "AM05", "program": "VASP 6.6.1", "values": {"volume": 23.6, "a": 7.181, "c": 7.323}, "minus_measured": {"volume": 0.21, "a": 0.016, "c": 0.033}, "volume_above_measured_percent": 0.9}, {"method": "BLYP", "program": "our DFT code", "values": {"volume": 28.05}, "minus_measured": {"volume": 4.66}, "volume_above_measured_percent": 19.9, "vCPU_hours": 0.11, "longest_run": "Our DFT code, BLYP relaxation (16 atoms, 36 k-points, 10 steps): 27 s on 4 vCPUs (AMD EPYC)", "notes_on_the_results": {"notes": ["Its relaxed structure has space group I-42m."]}}, {"method": "PBE", "program": "our DFT code", "values": {"volume": 24.12, "a": 7.228, "c": 7.386}, "minus_measured": {"volume": 0.73, "a": 0.063, "c": 0.096}, "volume_above_measured_percent": 3.1, "vCPU_hours": 0.069, "longest_run": "Our DFT code, PBE relaxation (16 atoms, 36 k-points, 7 steps): 20 s on 4 vCPUs (AMD EPYC)"}, {"method": "PBEsol", "program": "our DFT code", "values": {"volume": 22.64, "a": 7.089, "c": 7.208}, "minus_measured": {"volume": -0.75, "a": -0.076, "c": -0.082}, "volume_above_measured_percent": -3.2, "vCPU_hours": 0.066, "longest_run": "Our DFT code, PBEsol relaxation (16 atoms, 36 k-points, 6 steps): 14 s on 4 vCPUs (AMD EPYC)"}, {"method": "revPBE", "program": "our DFT code", "values": {"volume": 25.75, "a": 7.378, "c": 7.571}, "minus_measured": {"volume": 2.36, "a": 0.213, "c": 0.281}, "volume_above_measured_percent": 10.1, "vCPU_hours": 0.07, "longest_run": "Our DFT code, revPBE relaxation (16 atoms, 36 k-points, 8 steps): 22 s on 4 vCPUs (AMD EPYC)"}, {"method": "RPBE", "program": "our DFT code", "values": {"volume": 26.09, "a": 7.406, "c": 7.61}, "minus_measured": {"volume": 2.7, "a": 0.241, "c": 0.32}, "volume_above_measured_percent": 11.5, "vCPU_hours": 0.072, "longest_run": "Our DFT code, RPBE relaxation (16 atoms, 36 k-points, 8 steps): 23 s on 4 vCPUs (AMD EPYC)"}], "GGAs with dispersion forces": [{"method": "BEEF-vdW", "program": "VASP 6.6.1", "values": {"volume": 24.04, "a": 7.208, "c": 7.403}, "minus_measured": {"volume": 0.65, "a": 0.043, "c": 0.113}, "volume_above_measured_percent": 2.8}, {"method": "optB86b-vdW", "program": "VASP 6.6.1", "values": {"volume": 22.86, "a": 7.104, "c": 7.247}, "minus_measured": {"volume": -0.53, "a": -0.061, "c": -0.043}, "volume_above_measured_percent": -2.3}, {"method": "optB88-vdW", "program": "VASP 6.6.1", "values": {"volume": 23.16, "a": 7.128, "c": 7.293}, "minus_measured": {"volume": -0.23, "a": -0.037, "c": 0.003}, "volume_above_measured_percent": -1.0}, {"method": "PBE+D3", "program": "our DFT code", "values": {"volume": 22.06, "a": 7.033, "c": 7.137}, "minus_measured": {"volume": -1.33, "a": -0.132, "c": -0.153}, "volume_above_measured_percent": -5.7, "vCPU_hours": 0.067, "longest_run": "Our DFT code, PBE+D3 single point with band energies (16 atoms, 36 k-points, bands at 42 k-points): 16 s on 4 vCPUs (AMD EPYC)"}, {"method": "rev-vdW-DF2", "program": "VASP 6.6.1", "values": {"volume": 23.04, "a": 7.119, "c": 7.274}, "minus_measured": {"volume": -0.35, "a": -0.046, "c": -0.016}, "volume_above_measured_percent": -1.5}, {"method": "revPBE+D3", "program": "our DFT code", "values": {"volume": 21.47, "a": 6.985, "c": 7.042}, "minus_measured": {"volume": -1.92, "a": -0.18, "c": -0.248}, "volume_above_measured_percent": -8.2, "vCPU_hours": 0.073, "longest_run": "Our DFT code, revPBE+D3 single point with band energies (16 atoms, 36 k-points, bands at 42 k-points): 21 s on 4 vCPUs (AMD EPYC)"}, {"method": "rVV10", "program": "VASP 6.6.1", "values": {"volume": 23.28, "a": 7.143, "c": 7.301}, "minus_measured": {"volume": -0.11, "a": -0.022, "c": 0.011}, "volume_above_measured_percent": -0.5}, {"method": "vdW-DF-cx", "program": "VASP 6.6.1", "values": {"volume": 22.94, "a": 7.121, "c": 7.238}, "minus_measured": {"volume": -0.45, "a": -0.044, "c": -0.052}, "volume_above_measured_percent": -1.9}, {"method": "vdW-DF2", "program": "VASP 6.6.1", "values": {"volume": 25.03, "a": 7.283, "c": 7.551}, "minus_measured": {"volume": 1.64, "a": 0.118, "c": 0.261}, "volume_above_measured_percent": 7.0}, {"method": "vdW-DF3-opt2", "program": "VASP 6.6.1", "values": {"volume": 22.72, "a": 7.087, "c": 7.238}, "minus_measured": {"volume": -0.67, "a": -0.078, "c": -0.052}, "volume_above_measured_percent": -2.9}], "meta-GGAs": [{"method": "LAK", "program": "VASP 6.6.1", "values": {"volume": 23.64, "a": 7.131, "c": 7.437}, "minus_measured": {"volume": 0.25, "a": -0.034, "c": 0.147}, "volume_above_measured_percent": 1.0}, {"method": "MS2", "program": "VASP 6.6.1", "values": {"volume": 23.04, "a": 7.122, "c": 7.269}, "minus_measured": {"volume": -0.35, "a": -0.043, "c": -0.021}, "volume_above_measured_percent": -1.5}, {"method": "OFR2", "program": "VASP 6.6.1", "values": {"volume": 22.42, "a": 7.053, "c": 7.213}, "minus_measured": {"volume": -0.97, "a": -0.112, "c": -0.077}, "volume_above_measured_percent": -4.1}, {"method": "r²SCAN", "program": "our DFT code", "values": {"volume": 23.34, "a": 7.133, "c": 7.34}, "minus_measured": {"volume": -0.05, "a": -0.032, "c": 0.05}, "volume_above_measured_percent": -0.2, "vCPU_hours": 0.15, "longest_run": "Our DFT code, r²SCAN relaxation (16 atoms, 36 k-points, 5 steps): 73 s on 4 vCPUs (AMD EPYC 7R43)"}, {"method": "r²SCAN+D3", "program": "our DFT code", "values": {"volume": 22.44, "a": 7.046, "c": 7.233}, "minus_measured": {"volume": -0.95, "a": -0.119, "c": -0.057}, "volume_above_measured_percent": -4.1, "vCPU_hours": 0.11, "longest_run": "Our DFT code, r²SCAN+D3 single point (16 atoms, 36 k-points, spin-polarised): 15 s on 4 vCPUs (AMD EPYC)"}, {"method": "r²SCAN+D4", "program": "our DFT code", "values": {"volume": 22.87, "a": 7.084, "c": 7.292}, "minus_measured": {"volume": -0.52, "a": -0.081, "c": 0.002}, "volume_above_measured_percent": -2.2, "vCPU_hours": 0.077, "longest_run": "Our DFT code, r²SCAN+D4 single point with band energies (16 atoms, 36 k-points, bands at 24 k-points): 18 s on 4 vCPUs (AMD EPYC)"}, {"method": "r²SCAN+rVV10", "program": "our DFT code", "values": {"volume": 22.7, "a": 7.068, "c": 7.271}, "minus_measured": {"volume": -0.69, "a": -0.097, "c": -0.019}, "volume_above_measured_percent": -2.9, "vCPU_hours": 0.12, "longest_run": "Our DFT code, r²SCAN+rVV10 single point (16 atoms, 36 k-points, spin-polarised): 16 s on 4 vCPUs (AMD EPYC)"}, {"method": "r²SCAN-L", "program": "VASP 6.6.1", "values": {"volume": 22.87, "a": 7.084, "c": 7.291}, "minus_measured": {"volume": -0.52, "a": -0.081, "c": 0.001}, "volume_above_measured_percent": -2.2}, {"method": "SCAN", "program": "VASP 6.6.1", "values": {"volume": 22.94, "a": 7.089, "c": 7.303}, "minus_measured": {"volume": -0.45, "a": -0.076, "c": 0.013}, "volume_above_measured_percent": -1.9}], "hybrid functionals": [{"method": "B3LYP", "program": "our DFT code", "values": {"volume": 27.15}, "minus_measured": {"volume": 3.76}, "volume_above_measured_percent": 16.1, "vCPU_hours": 0.85, "longest_run": "Our DFT code, B3LYP relaxation (16 atoms, 3×3×3 k-mesh, 10 steps): 1.9 min on 16 vCPUs (Intel Xeon)", "notes_on_the_results": {"notes": ["Its relaxed structure has space group I-42m, to within 0.1 Å."]}}, {"method": "HSE06", "program": "our DFT code", "values": {"volume": 23.66, "a": 7.181, "c": 7.343}, "minus_measured": {"volume": 0.27, "a": 0.016, "c": 0.053}, "volume_above_measured_percent": 1.2, "vCPU_hours": 0.6, "longest_run": "Our DFT code, r²SCAN relaxation (16 atoms, 36 k-points, 5 steps): 73 s on 4 vCPUs (AMD EPYC 7R43)"}, {"method": "HSE06+D3", "program": "our DFT code", "values": {"volume": 21.34, "a": 6.946, "c": 7.077}, "minus_measured": {"volume": -2.05, "a": -0.219, "c": -0.213}, "volume_above_measured_percent": -8.8, "vCPU_hours": 0.63, "longest_run": "Our DFT code, HSE06+D3 relaxation (16 atoms, 3×3×3 k-mesh, 6 steps): 74 s on 16 vCPUs (Intel Xeon)"}, {"method": "HSEsol", "program": "our DFT code", "values": {"volume": 22.66, "a": 7.08, "c": 7.233}, "minus_measured": {"volume": -0.73, "a": -0.085, "c": -0.057}, "volume_above_measured_percent": -3.1, "vCPU_hours": 1.5, "longest_run": "Our DFT code, HSEsol relaxation (16 atoms, 3×3×3 k-mesh, 6 steps): 4.3 min on 16 vCPUs (Intel Xeon)"}, {"method": "PBE0", "program": "our DFT code", "values": {"volume": 23.6, "a": 7.172, "c": 7.34}, "minus_measured": {"volume": 0.21, "a": 0.007, "c": 0.05}, "volume_above_measured_percent": 0.9, "vCPU_hours": 0.67, "longest_run": "Our DFT code, r²SCAN relaxation (16 atoms, 36 k-points, 5 steps): 73 s on 4 vCPUs (AMD EPYC 7R43)"}, {"method": "r²SCAN0", "program": "our DFT code", "values": {"volume": 23.21, "a": 7.119, "c": 7.327}, "minus_measured": {"volume": -0.18, "a": -0.046, "c": 0.037}, "volume_above_measured_percent": -0.8, "vCPU_hours": 0.56, "longest_run": "Our DFT code, r²SCAN relaxation (16 atoms, 36 k-points, 5 steps): 73 s on 4 vCPUs (AMD EPYC 7R43)"}, {"method": "r²SCANh", "program": "our DFT code", "values": {"volume": 23.29, "a": 7.126, "c": 7.338}, "minus_measured": {"volume": -0.1, "a": -0.039, "c": 0.048}, "volume_above_measured_percent": -0.4, "vCPU_hours": 0.33, "H100_GPU_hours": 0.0022, "longest_run": "Our DFT code, r²SCAN relaxation (16 atoms, 36 k-points, 5 steps): 73 s on 4 vCPUs (AMD EPYC 7R43)"}]}}